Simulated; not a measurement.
{"formula": "NaOsO3", "space_group": "Pnma", "property": "magnetic order and moments", "units": {"spin moment of Os": "μB"}, "notes": ["A real order can be non-collinear, or repeat over a longer distance than any of the few arrangements that are calculated.", "An ordered moment that is measured by neutrons includes the orbital part, and in an antiferromagnet is lowered by zero-point fluctuations of the spins, while a calculated one is the spin within a sphere.", "An atom's calculated moment is the spin within a sphere whose radius is about 0.4 of its shortest bond. That isn't what is measured: in an ionic crystal it leaves out part of the ion's spin, a tenth in one test. So no difference from a measured moment is worked out.", "A calculated order is given here only by its sort, so an antiferromagnetic one may have another pattern than the measured one.", "A ground state's magnetic order is among collinear orders.", "A ground state's spin moment of Os is of the spin within an atomic sphere.", "A hybrid's magnetic order is among a few collinear orders from r²SCAN's search.", "The starting structure is a calculated one from the Materials Project, with 20 atoms in the primitive cell.", "Each ground state has the lowest of a few collinear magnetic orders, which needn't be the real crystal's.", "A method without structure_from relaxed the crystal itself. Its time sums all of its runs on this crystal, with any search of magnetic orders. A method with structure_from starts from that ground state, whose runs its time leaves out, and so does one with relaxed_again_from, which then relaxes the crystal by its own method. Runs on elements and free atoms, which many crystals share, are mostly left out too. Machines differ, so like runs' times can differ severalfold. K-points are counted before symmetry."], "notes_on_several_methods": [{"methods": ["AM05", "BLYP", "PBEsol", "optB86b-vdW", "optB88-vdW", "rev-vdW-DF2", "vdW-DF-cx", "vdW-DF3-opt2"], "note": "The ground state's runs didn't search the filling of the open d or f shell, so a state of lower energy, perhaps with a gap, may have been missed."}], "measured": [{"quantity": "magnetic order", "value": "antiferromagnetic", "conditions": "in a G-type pattern", "source": "quoted by Calder et al., Nature Communications, 2015"}, {"quantity": "ordered moment of Os", "value": 1, "conditions": "by neutrons and x-rays", "source": "quoted by Aczel et al., arXiv:1209.4882, 2012"}], "calculated": {"the local density approximation": [{"method": "LDA", "program": "our DFT code", "values": {"magnetic order": "none", "spin moment of Os": 0.0}, "vCPU_hours": 0.43, "longest_run": "Our DFT code, LDA relaxation (20 atoms, 200 k-points, 6 steps): 19 s on 16 vCPUs (Intel Xeon)"}], "GGAs": [{"method": "AM05", "program": "VASP 6.6.1", "values": {"magnetic order": "antiferromagnetic", "spin moment of Os": 0.57}}, {"method": "BLYP", "program": "our DFT code", "values": {"magnetic order": "antiferromagnetic", "spin moment of Os": 0.76}, "vCPU_hours": 1.9, "longest_run": "Our DFT code, BLYP single point with band energies (20 atoms, 200 k-points, bands at 182 k-points, spin-polarised): 38 s on 16 vCPUs (Intel Xeon)"}, {"method": "PBE", "program": "our DFT code", "values": {"magnetic order": "antiferromagnetic", "spin moment of Os": 0.76}, "vCPU_hours": 1.7, "longest_run": "Our DFT code, PBE relaxation (20 atoms, 200 k-points, spin-polarised, 6 steps): 27 s on 16 vCPUs (Intel Xeon)"}, {"method": "PBEsol", "program": "our DFT code", "values": {"magnetic order": "antiferromagnetic", "spin moment of Os": 0.63}, "vCPU_hours": 1.7, "longest_run": "Our DFT code, PBEsol single point with band energies (20 atoms, 420 k-points, bands at 314 k-points, spin-polarised): 29 s on 16 vCPUs (AMD EPYC)"}, {"method": "revPBE", "program": "our DFT code", "values": {"magnetic order": "antiferromagnetic", "spin moment of Os": 0.81}, "vCPU_hours": 3.5, "longest_run": "Our DFT code, revPBE relaxation (20 atoms, 392 k-points, spin-polarised, 6 steps): 72 s on 16 vCPUs (Intel Xeon)"}, {"method": "RPBE", "program": "our DFT code", "values": {"magnetic order": "antiferromagnetic", "spin moment of Os": 0.83}, "vCPU_hours": 3.3, "longest_run": "Our DFT code, RPBE single point with band energies (20 atoms, 392 k-points, bands at 183 k-points, spin-polarised): 71 s on 16 vCPUs (Intel Xeon)"}], "GGAs with dispersion forces": [{"method": "BEEF-vdW", "program": "VASP 6.6.1", "values": {"magnetic order": "antiferromagnetic", "spin moment of Os": 0.96}}, {"method": "optB86b-vdW", "program": "VASP 6.6.1", "values": {"magnetic order": "antiferromagnetic", "spin moment of Os": 0.7}}, {"method": "optB88-vdW", "program": "VASP 6.6.1", "values": {"magnetic order": "antiferromagnetic", "spin moment of Os": 0.74}}, {"method": "PBE+D3", "program": "our DFT code", "values": {"magnetic order": "antiferromagnetic", "spin moment of Os": 0.74}, "vCPU_hours": 1.9, "longest_run": "Our DFT code, PBE+D3 single point (40 atoms, 48 k-points, spin-polarised, light settings): 41 s on 16 vCPUs (Intel Xeon)"}, {"method": "rev-vdW-DF2", "program": "VASP 6.6.1", "values": {"magnetic order": "antiferromagnetic", "spin moment of Os": 0.7}}, {"method": "revPBE+D3", "program": "our DFT code", "values": {"magnetic order": "antiferromagnetic", "spin moment of Os": 0.78}, "vCPU_hours": 2.1, "longest_run": "Our DFT code, revPBE+D3 relaxation (40 atoms, 100 k-points, spin-polarised, 5 steps): 60 s on 16 vCPUs (Intel Xeon)"}, {"method": "rVV10", "program": "VASP 6.6.1", "values": {"magnetic order": "antiferromagnetic", "spin moment of Os": 0.83}}, {"method": "vdW-DF-cx", "program": "VASP 6.6.1", "values": {"magnetic order": "antiferromagnetic", "spin moment of Os": 0.67}}, {"method": "vdW-DF2", "program": "VASP 6.6.1", "values": {"magnetic order": "antiferromagnetic", "spin moment of Os": 0.89}}, {"method": "vdW-DF3-opt2", "program": "VASP 6.6.1", "values": {"magnetic order": "antiferromagnetic", "spin moment of Os": 0.68}}], "meta-GGAs": [{"method": "LAK", "program": "VASP 6.6.1", "values": {"magnetic order": "antiferromagnetic", "spin moment of Os": 1.27}}, {"method": "MS2", "program": "VASP 6.6.1", "values": {"magnetic order": "antiferromagnetic", "spin moment of Os": 0.9}}, {"method": "revTPSS", "program": "VASP 6.6.1", "values": {"magnetic order": "antiferromagnetic", "spin moment of Os": 0.83}}, {"method": "r²SCAN", "program": "our DFT code", "values": {"magnetic order": "antiferromagnetic", "spin moment of Os": 1.04}, "vCPU_hours": 3.3, "longest_run": "Our DFT code, r²SCAN relaxation (40 atoms, 54 k-points, spin-polarised, 6 steps): 56 s on 16 vCPUs (Intel Xeon)"}, {"method": "r²SCAN", "program": "VASP 6.6.1", "values": {"magnetic order": "antiferromagnetic", "spin moment of Os": 1.06}}, {"method": "r²SCAN+D3", "program": "our DFT code", "values": {"magnetic order": "antiferromagnetic", "spin moment of Os": 1.03}, "vCPU_hours": 2.5, "longest_run": "Our DFT code, r²SCAN+D3 single point (20 atoms, 96 k-points, spin-polarised, light settings): 71 s on 16 vCPUs (AMD EPYC)"}, {"method": "r²SCAN+D4", "program": "our DFT code", "values": {"magnetic order": "antiferromagnetic", "spin moment of Os": 1.03}, "vCPU_hours": 3.1, "longest_run": "Our DFT code, r²SCAN+D4 single point (20 atoms, 96 k-points, spin-polarised, light settings): 2.4 min on 16 vCPUs (Intel Xeon)"}, {"method": "r²SCAN+rVV10", "program": "our DFT code", "values": {"magnetic order": "antiferromagnetic", "spin moment of Os": 1.03}, "vCPU_hours": 3.1, "longest_run": "Our DFT code, r²SCAN+rVV10 single point (20 atoms, 96 k-points, spin-polarised, light settings): 94 s on 16 vCPUs (AMD EPYC)"}, {"method": "SCAN", "program": "VASP 6.6.1", "values": {"magnetic order": "antiferromagnetic", "spin moment of Os": 1.03}}], "hybrid functionals": [{"method": "B3LYP", "program": "our DFT code", "qualified_as": {"magnetic order": "its energy against the other sort of order wasn't established"}, "values": {"magnetic order": "antiferromagnetic", "spin moment of Os": 1.21}, "vCPU_hours": 14, "longest_run": "Our DFT code, B3LYP relaxation (20 atoms, 32 k-points, spin-polarised, 6 steps): 17 min on 16 vCPUs (Intel Xeon)"}, {"method": "HSE06", "program": "our DFT code", "qualified_as": {"magnetic order": "its energy against the other sort of order wasn't established"}, "values": {"magnetic order": "antiferromagnetic", "spin moment of Os": 1.23}, "vCPU_hours": 9.9, "longest_run": "Our DFT code, HSE06 relaxation (20 atoms, 32 k-points, spin-polarised, 5 steps): 7.8 min on 16 vCPUs (AMD EPYC)"}, {"method": "HSE06+D3", "program": "our DFT code", "qualified_as": {"magnetic order": "its energy against the other sort of order wasn't established"}, "values": {"magnetic order": "antiferromagnetic", "spin moment of Os": 1.22}, "vCPU_hours": 8.5, "longest_run": "Our DFT code, HSE06+D3 relaxation (20 atoms, 32 k-points, spin-polarised, 6 steps): 5.7 min on 16 vCPUs (AMD EPYC)"}, {"method": "HSEsol", "program": "our DFT code", "qualified_as": {"magnetic order": "its energy against the other sort of order wasn't established"}, "values": {"magnetic order": "antiferromagnetic", "spin moment of Os": 1.18}, "vCPU_hours": 13, "longest_run": "Our DFT code, HSEsol relaxation (20 atoms, 32 k-points, spin-polarised, 6 steps): 15 min on 16 vCPUs (AMD EPYC)"}, {"method": "PBE0", "program": "our DFT code", "qualified_as": {"magnetic order": "its energy against the other sort of order wasn't established"}, "values": {"magnetic order": "antiferromagnetic", "spin moment of Os": 1.25}, "vCPU_hours": 12, "longest_run": "Our DFT code, PBE0 relaxation (20 atoms, 32 k-points, spin-polarised, 5 steps): 5.3 min on 16 vCPUs (AMD EPYC)"}, {"method": "r²SCAN0", "program": "our DFT code", "qualified_as": {"magnetic order": "its energy against the other sort of order wasn't established"}, "values": {"magnetic order": "antiferromagnetic", "spin moment of Os": 1.31}, "vCPU_hours": 9.6, "longest_run": "Our DFT code, r²SCAN0 relaxation (20 atoms, 32 k-points, spin-polarised, 5 steps): 4.5 min on 16 vCPUs (AMD EPYC)"}, {"method": "r²SCANh", "program": "our DFT code", "qualified_as": {"magnetic order": "its energy against the other sort of order wasn't established"}, "values": {"magnetic order": "antiferromagnetic", "spin moment of Os": 1.19}, "vCPU_hours": 9.8, "longest_run": "Our DFT code, r²SCANh relaxation (20 atoms, 32 k-points, spin-polarised, 6 steps): 6.5 min on 16 vCPUs (AMD EPYC)"}]}, "without_a_value": [{"methods": ["OFR2 in VASP"], "why": "Our set-up doesn't run it."}]}